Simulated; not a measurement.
{"formula": "TiMn2", "space_group": "P6_3/mmc", "property": "cell", "units": {"volume": "Å³ per atom", "a": "Å", "c": "Å"}, "notes": ["The measured volume is a single paper's, mostly at room temperature, and other papers' can differ from it by 1 or 2%.", "A calculated cell leaves out zero-point and thermal expansion, unless its method names them.", "The starting structure is a measured one from the Crystallography Open Database, with 12 atoms in the primitive cell.", "Each ground state has the lowest of a few collinear magnetic orders, which needn't be the real crystal's.", "A method without structure_from relaxed the crystal itself. Its time sums all of its runs on this crystal, with any search of magnetic orders. A method with structure_from starts from that ground state, whose runs its time leaves out, and so does one with relaxed_again_from, which then relaxes the crystal by its own method. Runs on elements and free atoms, which many crystals share, are mostly left out too. Machines differ, so like runs' times can differ severalfold. K-points are counted before symmetry."], "measured": [{"quantity": "volume", "value": 13.38, "conditions": "at an unlisted temperature", "source": "Portugaliae physica 17, 173, 1986; COD 1523418"}, {"quantity": "a", "value": 4.833, "conditions": "at an unlisted temperature", "source": "Portugaliae physica 17, 173, 1986; COD 1523418"}, {"quantity": "c", "value": 7.938, "conditions": "at an unlisted temperature", "source": "Portugaliae physica 17, 173, 1986; COD 1523418"}], "calculated": {"learned potentials": [{"method": "MACE-MPA-0 (a learned potential that was trained on PBE), at its own relaxed structure and not DFT's", "program": "UPET 0.3.1; MACE 0.3.16; ASE 3.30", "calculation": "a look by learned potentials", "values": {"volume": 12.68}, "minus_measured": {"volume": -0.7}, "vCPU_hours": 0.53, "longest_run": "The learned potentials MACE-MPA-0, PET-MAD, PET-OMat and PET-OMATPES, relaxation in each (2 atoms): 41 s on 4 vCPUs (AMD EPYC)", "time_is_shared_with": ["PET-OMATPES", "PET-OMat"]}, {"method": "PET-OMat (a learned potential that was trained on PBE), at its own relaxed structure and not DFT's", "program": "UPET 0.3.1; MACE 0.3.16; ASE 3.30", "calculation": "a look by learned potentials", "values": {"volume": 12.59}, "minus_measured": {"volume": -0.79}, "vCPU_hours": 0.53, "longest_run": "The learned potentials MACE-MPA-0, PET-MAD, PET-OMat and PET-OMATPES, relaxation in each (2 atoms): 41 s on 4 vCPUs (AMD EPYC)", "time_is_shared_with": ["PET-OMATPES", "MACE-MPA-0"]}, {"method": "PET-OMATPES (a learned potential that was trained on r²SCAN), at its own relaxed structure and not DFT's", "program": "UPET 0.3.1; MACE 0.3.16; ASE 3.30", "calculation": "a look by learned potentials", "values": {"volume": 14.4}, "minus_measured": {"volume": 1.02}, "vCPU_hours": 0.53, "longest_run": "The learned potentials MACE-MPA-0, PET-MAD, PET-OMat and PET-OMATPES, relaxation in each (2 atoms): 41 s on 4 vCPUs (AMD EPYC)", "time_is_shared_with": ["PET-OMat", "MACE-MPA-0"]}], "the local density approximation": [{"method": "LDA", "program": "our DFT code", "values": {"volume": 11.83, "a": 4.625, "c": 7.663}, "minus_measured": {"volume": -1.55, "a": -0.208, "c": -0.275}, "volume_above_measured_percent": -11.6, "magnetic_order": "none", "vCPU_hours": 1.7, "longest_run": "Our DFT code, LDA single point (24 atoms, 160 k-points, spin-polarised, light settings): 1.7 min on 16 vCPUs (Intel Xeon)"}], "GGAs": [{"method": "AM05", "program": "VASP 6.6.1", "values": {"volume": 12.15, "a": 4.669, "c": 7.723}, "minus_measured": {"volume": -1.23, "a": -0.164, "c": -0.215}, "volume_above_measured_percent": -9.2, "magnetic_order": "none"}, {"method": "BLYP", "program": "our DFT code", "values": {"volume": 13.03, "a": 4.777, "c": 7.909}, "minus_measured": {"volume": -0.35, "a": -0.056, "c": -0.029}, "volume_above_measured_percent": -2.7, "magnetic_order": "ferromagnetic, undecided", "vCPU_hours": 12, "longest_run": "Our DFT code, BLYP single point (12 atoms, 320 k-points, spin-polarised, light settings): 9.7 min on 16 vCPUs (Intel Xeon)"}, {"method": "PBE", "program": "VASP 6.6.1", "values": {"volume": 12.63, "a": 4.731, "c": 7.818}, "minus_measured": {"volume": -0.75, "a": -0.102, "c": -0.12}, "volume_above_measured_percent": -5.6, "magnetic_order": "none, undecided"}, {"method": "PBE", "program": "our DFT code", "values": {"volume": 12.62, "a": 4.73, "c": 7.814}, "minus_measured": {"volume": -0.76, "a": -0.103, "c": -0.124}, "volume_above_measured_percent": -5.7, "magnetic_order": "none, undecided", "vCPU_hours": 3.8, "longest_run": "Our DFT code, PBE single point (24 atoms, 192 k-points, spin-polarised, light settings): 3.5 min on 4 vCPUs (Intel Xeon)"}, {"method": "PBEsol", "program": "our DFT code", "values": {"volume": 12.17, "a": 4.673, "c": 7.726}, "minus_measured": {"volume": -1.21, "a": -0.16, "c": -0.212}, "volume_above_measured_percent": -9.0, "magnetic_order": "none", "vCPU_hours": 3.7, "longest_run": "Our DFT code, PBEsol relaxation (24 atoms, 128 k-points, spin-polarised, 9 steps): 1.7 min on 16 vCPUs (Intel Xeon)"}, {"method": "PBEsol", "program": "VASP 6.6.1", "values": {"volume": 12.18, "a": 4.673, "c": 7.728}, "minus_measured": {"volume": -1.2, "a": -0.16, "c": -0.21}, "volume_above_measured_percent": -9.0, "magnetic_order": "none"}, {"method": "revPBE", "program": "our DFT code", "values": {"volume": 12.87, "a": 4.759, "c": 7.875}, "minus_measured": {"volume": -0.51, "a": -0.074, "c": -0.063}, "volume_above_measured_percent": -3.8, "magnetic_order": "ferromagnetic, undecided", "vCPU_hours": 42, "longest_run": "Our DFT code, revPBE relaxation (24 atoms, 128 k-points, spin-polarised, 10 steps): 42 min on 32 vCPUs (Intel Xeon)"}, {"method": "RPBE", "program": "our DFT code", "values": {"volume": 12.97, "a": 4.769, "c": 7.899}, "minus_measured": {"volume": -0.41, "a": -0.064, "c": -0.039}, "volume_above_measured_percent": -3.1, "magnetic_order": "ferromagnetic, undecided", "vCPU_hours": 30, "longest_run": "Our DFT code, RPBE relaxation (24 atoms, 128 k-points, spin-polarised, 11 steps): 23 min on 32 vCPUs (AMD EPYC)"}], "GGAs with dispersion forces": [{"method": "BEEF-vdW", "program": "VASP 6.6.1", "values": {"volume": 12.74, "a": 4.741, "c": 7.857}, "minus_measured": {"volume": -0.64, "a": -0.092, "c": -0.081}, "volume_above_measured_percent": -4.8, "magnetic_order": "ferromagnetic"}, {"method": "optB86b-vdW", "program": "VASP 6.6.1", "values": {"volume": 12.34, "a": 4.693, "c": 7.763}, "minus_measured": {"volume": -1.04, "a": -0.14, "c": -0.175}, "volume_above_measured_percent": -7.8, "magnetic_order": "none"}, {"method": "optB88-vdW", "program": "VASP 6.6.1", "values": {"volume": 12.49, "a": 4.712, "c": 7.797}, "minus_measured": {"volume": -0.89, "a": -0.121, "c": -0.141}, "volume_above_measured_percent": -6.6, "magnetic_order": "none"}, {"method": "PBE+D3", "program": "our DFT code", "values": {"volume": 12.27, "a": 4.687, "c": 7.741}, "minus_measured": {"volume": -1.11, "a": -0.146, "c": -0.197}, "volume_above_measured_percent": -8.3, "magnetic_order": "none", "vCPU_hours": 4.4, "longest_run": "Our DFT code, PBE+D3 single point (24 atoms, 160 k-points, spin-polarised, light settings): 4.3 min on 16 vCPUs (Intel Xeon)"}, {"method": "rev-vdW-DF2", "program": "VASP 6.6.1", "values": {"volume": 12.36, "a": 4.696, "c": 7.769}, "minus_measured": {"volume": -1.02, "a": -0.137, "c": -0.169}, "volume_above_measured_percent": -7.6, "magnetic_order": "none"}, {"method": "revPBE+D3", "program": "our DFT code", "values": {"volume": 12.15, "a": 4.672, "c": 7.715}, "minus_measured": {"volume": -1.23, "a": -0.161, "c": -0.223}, "volume_above_measured_percent": -9.2, "magnetic_order": "none", "vCPU_hours": 4.3, "longest_run": "Our DFT code, revPBE+D3 single point (12 atoms, 245 k-points, spin-polarised, light settings): 3.6 min on 4 vCPUs (Intel Xeon)"}, {"method": "rVV10", "program": "VASP 6.6.1", "values": {"volume": 12.77, "a": 4.75, "c": 7.842}, "minus_measured": {"volume": -0.61, "a": -0.083, "c": -0.096}, "volume_above_measured_percent": -4.6, "magnetic_order": "none"}, {"method": "vdW-DF-cx", "program": "VASP 6.6.1", "values": {"volume": 12.21, "a": 4.677, "c": 7.736}, "minus_measured": {"volume": -1.17, "a": -0.156, "c": -0.202}, "volume_above_measured_percent": -8.7, "magnetic_order": "none"}, {"method": "vdW-DF2", "program": "VASP 6.6.1", "values": {"volume": 13.27, "a": 4.807, "c": 7.959}, "minus_measured": {"volume": -0.11, "a": -0.026, "c": 0.021}, "volume_above_measured_percent": -0.8, "magnetic_order": "ferromagnetic, undecided"}, {"method": "vdW-DF3-opt2", "program": "VASP 6.6.1", "values": {"volume": 12.33, "a": 4.691, "c": 7.761}, "minus_measured": {"volume": -1.05, "a": -0.142, "c": -0.177}, "volume_above_measured_percent": -7.9, "magnetic_order": "none"}], "meta-GGAs": [{"method": "LAK", "program": "VASP 6.6.1", "values": {"volume": 15.66}, "minus_measured": {"volume": 2.28}, "volume_above_measured_percent": 17.0, "magnetic_order": "antiferromagnetic"}, {"method": "MS2", "program": "VASP 6.6.1", "notes": ["In our tests on magnetic metals, MS2's runs in VASP on one structure settled in states up to 0.17 eV per atom apart."], "values": {"volume": 12.8, "a": 4.755, "c": 7.844}, "minus_measured": {"volume": -0.58, "a": -0.078, "c": -0.094}, "volume_above_measured_percent": -4.3, "magnetic_order": "ferrimagnetic, undecided"}, {"method": "r²SCAN", "program": "our DFT code", "values": {"volume": 14.18, "a": 4.985, "c": 7.91}, "minus_measured": {"volume": 0.8, "a": 0.152, "c": -0.028}, "volume_above_measured_percent": 6.0, "magnetic_order": "antiferromagnetic", "vCPU_hours": 17, "longest_run": "Our DFT code, r²SCAN single point (24 atoms, 160 k-points, spin-polarised, light settings): 25 min on 16 vCPUs (Intel Xeon)"}, {"method": "r²SCAN", "program": "VASP 6.6.1", "values": {"volume": 14.24, "a": 4.993, "c": 7.914}, "minus_measured": {"volume": 0.86, "a": 0.16, "c": -0.024}, "volume_above_measured_percent": 6.4, "magnetic_order": "antiferromagnetic"}, {"method": "r²SCAN+D3", "program": "our DFT code", "values": {"volume": 13.83, "a": 4.941, "c": 7.847}, "minus_measured": {"volume": 0.45, "a": 0.108, "c": -0.091}, "volume_above_measured_percent": 3.3, "magnetic_order": "antiferromagnetic", "vCPU_hours": 14, "longest_run": "Our DFT code, r²SCAN+D3 single point (24 atoms, 160 k-points, spin-polarised, light settings): 11 min on 16 vCPUs (Intel Xeon)"}, {"method": "r²SCAN+D4", "program": "our DFT code", "values": {"volume": 14.02, "a": 4.965, "c": 7.881}, "minus_measured": {"volume": 0.64, "a": 0.132, "c": -0.057}, "volume_above_measured_percent": 4.8, "magnetic_order": "antiferromagnetic", "vCPU_hours": 18, "longest_run": "Our DFT code, r²SCAN+D4 single point (24 atoms, 160 k-points, spin-polarised, light settings): 27 min on 16 vCPUs (Intel Xeon)"}, {"method": "r²SCAN+rVV10", "program": "our DFT code", "values": {"volume": 13.94, "a": 4.956, "c": 7.867}, "minus_measured": {"volume": 0.56, "a": 0.123, "c": -0.071}, "volume_above_measured_percent": 4.2, "magnetic_order": "antiferromagnetic", "vCPU_hours": 19, "longest_run": "Our DFT code, r²SCAN+rVV10 single point (24 atoms, 160 k-points, spin-polarised, light settings): 28 min on 16 vCPUs (Intel Xeon)"}, {"method": "SCAN", "program": "VASP 6.6.1", "values": {"volume": 13.71, "a": 4.932, "c": 7.809}, "minus_measured": {"volume": 0.33, "a": 0.099, "c": -0.129}, "volume_above_measured_percent": 2.4, "magnetic_order": "antiferromagnetic"}], "hybrid functionals": [{"method": "B3LYP", "program": "our DFT code", "values": {"volume": 15.97}, "minus_measured": {"volume": 2.59}, "volume_above_measured_percent": 19.3, "magnetic_order": "antiferromagnetic", "vCPU_hours": 72, "longest_run": "Our DFT code, B3LYP relaxation (24 atoms, 54 k-points, spin-polarised, 6 steps): 44 min on 32 vCPUs (AMD EPYC)"}, {"method": "HSE06", "program": "our DFT code", "values": {"volume": 16.74}, "minus_measured": {"volume": 3.36}, "volume_above_measured_percent": 25.1, "magnetic_order": "ferrimagnetic", "vCPU_hours": 128, "longest_run": "Our DFT code, HSE06 relaxation (24 atoms, 54 k-points, spin-polarised, 12 steps): 2.7 h on 32 vCPUs (Intel Xeon)", "notes_on_the_results": {"notes": ["Its relaxed structure has space group Cmcm, to within 0.1 Å."]}}, {"method": "HSE06+D3", "program": "our DFT code", "values": {"volume": 15.69}, "minus_measured": {"volume": 2.31}, "volume_above_measured_percent": 17.3, "magnetic_order": "antiferromagnetic", "vCPU_hours": 51, "longest_run": "Our DFT code, HSE06+D3 relaxation (24 atoms, 54 k-points, spin-polarised, 8 steps): 34 min on 32 vCPUs (AMD EPYC)"}, {"method": "HSEsol", "program": "our DFT code", "values": {"volume": 15.89}, "minus_measured": {"volume": 2.51}, "volume_above_measured_percent": 18.7, "magnetic_order": "antiferromagnetic", "vCPU_hours": 68, "longest_run": "Our DFT code, HSEsol relaxation (24 atoms, 54 k-points, spin-polarised, 9 steps): 56 min on 32 vCPUs (AMD EPYC)"}, {"method": "PBE0", "program": "our DFT code", "values": {"volume": 16.66}, "minus_measured": {"volume": 3.28}, "volume_above_measured_percent": 24.5, "magnetic_order": "ferrimagnetic", "vCPU_hours": 111, "longest_run": "Our DFT code, PBE0 relaxation (24 atoms, 54 k-points, spin-polarised, 12 steps): 1.7 h on 32 vCPUs (AMD EPYC)", "notes_on_the_results": {"notes": ["Its relaxed structure has space group Cmcm, to within 0.1 Å."]}}, {"method": "r²SCAN0", "program": "our DFT code", "values": {"volume": 17.77}, "minus_measured": {"volume": 4.39}, "volume_above_measured_percent": 32.8, "magnetic_order": "antiferromagnetic", "vCPU_hours": 121, "longest_run": "Our DFT code, r²SCAN0 relaxation (24 atoms, 54 k-points, spin-polarised, 10 steps): 95 min on 32 vCPUs (AMD EPYC)"}, {"method": "r²SCANh", "program": "our DFT code", "values": {"volume": 15.56}, "minus_measured": {"volume": 2.18}, "volume_above_measured_percent": 16.3, "magnetic_order": "antiferromagnetic", "vCPU_hours": 57, "longest_run": "Our DFT code, r²SCANh relaxation (24 atoms, 54 k-points, spin-polarised, 6 steps): 40 min on 32 vCPUs (AMD EPYC)"}]}, "without_a_value": [{"methods": ["PBE+U in our DFT code"], "why": "Our set-up doesn't run it: PBE+U's Hubbard U and elements' energies were fitted to oxides, and don't hold in an alloy."}, {"methods": ["revTPSS in VASP", "OFR2 in VASP"], "why": "It gave no result. The electrons did not reach self-consistency."}, {"methods": ["r²SCAN-L in VASP"], "why": "Our set-up doesn't run it."}], "notes_on_the_results": {"notes_on_several_methods": [{"methods": ["LAK", "B3LYP", "HSE06+D3", "HSEsol", "r²SCAN0", "r²SCANh"], "note": "Its relaxed structure has space group Cmcm."}]}}